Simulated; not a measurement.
{"formula": "PbFeO(BO3)", "space_group": "Pnma", "property": "cell", "units": {"volume": "Å³ per atom", "a": "Å", "b": "Å", "c": "Å"}, "notes": ["The measured volume is a single paper's, mostly at room temperature, and other papers' can differ from it by 1 or 2%.", "A calculated cell leaves out zero-point and thermal expansion, unless its method names them.", "The starting structure is a measured one from the Crystallography Open Database, with 28 atoms in the primitive cell.", "The ground states with a U are in r²SCAN+U (U = 2.5 eV on Fe) and PBE+U (U = 3.5 eV on Fe).", "Each ground state has the lowest of a few collinear magnetic orders, which needn't be the real crystal's.", "A method without structure_from relaxed the crystal itself. Its time sums all of its runs on this crystal, with any search of magnetic orders. A method with structure_from starts from that ground state, whose runs its time leaves out, and so does one with relaxed_again_from, which then relaxes the crystal by its own method. Runs on elements and free atoms, which many crystals share, are mostly left out too. Machines differ, so like runs' times can differ severalfold. K-points are counted before symmetry."], "measured": [{"quantity": "volume", "value": 12.39, "conditions": "at an unlisted temperature", "source": "Park et al., Chemistry of Materials, 2003; COD 4000265"}, {"quantity": "a", "value": 7.009, "conditions": "at an unlisted temperature", "source": "Park et al., Chemistry of Materials, 2003; COD 4000265"}, {"quantity": "b", "value": 5.941, "conditions": "at an unlisted temperature", "source": "Park et al., Chemistry of Materials, 2003; COD 4000265"}, {"quantity": "c", "value": 8.334, "conditions": "at an unlisted temperature", "source": "Park et al., Chemistry of Materials, 2003; COD 4000265"}], "calculated": {"the local density approximation": [{"method": "LDA", "program": "our DFT code", "notes": ["The ground state's runs didn't search the filling of the open d or f shell, so a state of lower energy, perhaps with a gap, may have been missed."], "values": {"volume": 10.62, "a": 6.529, "b": 5.577, "c": 8.169}, "minus_measured": {"volume": -1.77, "a": -0.48, "b": -0.364, "c": -0.165}, "volume_above_measured_percent": -14.3, "magnetic_order": "antiferromagnetic", "vCPU_hours": 6.6, "longest_run": "Our DFT code, LDA single point with band energies (56 atoms, 72 k-points, bands at 74 k-points, spin-polarised): 2.0 min on 16 vCPUs (AMD EPYC)"}], "GGAs": [{"method": "AM05", "program": "VASP 6.6.1", "values": {"volume": 12.48, "a": 6.877, "b": 5.929, "c": 8.57}, "minus_measured": {"volume": 0.09, "a": -0.132, "b": -0.012, "c": 0.236}, "volume_above_measured_percent": 0.7, "magnetic_order": "antiferromagnetic"}, {"method": "BLYP", "program": "our DFT code", "values": {"volume": 13.87, "a": 7.482, "b": 6.102, "c": 8.504}, "minus_measured": {"volume": 1.48, "a": 0.473, "b": 0.161, "c": 0.17}, "volume_above_measured_percent": 11.9, "magnetic_order": "antiferromagnetic", "vCPU_hours": 2.0, "longest_run": "Our DFT code, BLYP relaxation (28 atoms, 48 k-points, spin-polarised, 7 steps): 71 s on 16 vCPUs (AMD EPYC)"}, {"method": "PBE", "program": "our DFT code", "values": {"volume": 13.05, "a": 7.068, "b": 6.015, "c": 8.591}, "minus_measured": {"volume": 0.66, "a": 0.059, "b": 0.074, "c": 0.257}, "volume_above_measured_percent": 5.3, "magnetic_order": "antiferromagnetic", "vCPU_hours": 2.3, "longest_run": "Our DFT code, PBE single point (56 atoms, 24 k-points, spin-polarised, light settings): 73 s on 16 vCPUs (AMD EPYC)"}, {"method": "PBEsol", "program": "our DFT code", "values": {"volume": 12.1, "a": 6.611, "b": 5.892, "c": 8.698}, "minus_measured": {"volume": -0.29, "a": -0.398, "b": -0.049, "c": 0.364}, "volume_above_measured_percent": -2.4, "magnetic_order": "antiferromagnetic", "vCPU_hours": 11, "longest_run": "Our DFT code, PBEsol relaxation (56 atoms, 72 k-points, spin-polarised, 15 steps): 6.1 min on 16 vCPUs (AMD EPYC)"}, {"method": "revPBE", "program": "our DFT code", "values": {"volume": 13.84, "a": 7.554, "b": 6.075, "c": 8.446}, "minus_measured": {"volume": 1.45, "a": 0.545, "b": 0.134, "c": 0.112}, "volume_above_measured_percent": 11.7, "magnetic_order": "antiferromagnetic", "vCPU_hours": 2.5, "longest_run": "Our DFT code, revPBE single point with band energies (28 atoms, 120 k-points, bands at 131 k-points, spin-polarised): 1.9 min on 16 vCPUs (Intel Xeon)"}, {"method": "RPBE", "program": "our DFT code", "values": {"volume": 14.06, "a": 7.65, "b": 6.094, "c": 8.441}, "minus_measured": {"volume": 1.67, "a": 0.641, "b": 0.153, "c": 0.107}, "volume_above_measured_percent": 13.4, "magnetic_order": "antiferromagnetic", "vCPU_hours": 2.9, "longest_run": "Our DFT code, RPBE single point with band energies (28 atoms, 120 k-points, bands at 122 k-points, spin-polarised): 2.0 min on 16 vCPUs (AMD EPYC)"}], "GGAs with dispersion forces": [{"method": "BEEF-vdW", "program": "VASP 6.6.1", "values": {"volume": 13.05, "a": 6.884, "b": 6.04, "c": 8.79}, "minus_measured": {"volume": 0.66, "a": -0.125, "b": 0.099, "c": 0.456}, "volume_above_measured_percent": 5.3, "magnetic_order": "antiferromagnetic"}, {"method": "optB86b-vdW", "program": "VASP 6.6.1", "values": {"volume": 12.22, "a": 6.565, "b": 5.927, "c": 8.793}, "minus_measured": {"volume": -0.17, "a": -0.444, "b": -0.014, "c": 0.459}, "volume_above_measured_percent": -1.4, "magnetic_order": "antiferromagnetic"}, {"method": "optB88-vdW", "program": "VASP 6.6.1", "values": {"volume": 12.36, "a": 6.591, "b": 5.952, "c": 8.819}, "minus_measured": {"volume": -0.03, "a": -0.418, "b": 0.011, "c": 0.485}, "volume_above_measured_percent": -0.3, "magnetic_order": "antiferromagnetic"}, {"method": "PBE+D3", "program": "our DFT code", "caution": "Some of these results are doubtful; see the notes after them.", "values": {"volume": 12.37, "a": 6.642, "b": 5.946, "c": 8.77}, "minus_measured": {"volume": -0.02, "a": -0.367, "b": 0.005, "c": 0.436}, "volume_above_measured_percent": -0.2, "magnetic_order": "antiferromagnetic", "vCPU_hours": 2.9, "longest_run": "Our DFT code, PBE+D3 single point with band energies (28 atoms, 120 k-points, bands at 157 k-points, spin-polarised): 89 s on 16 vCPUs (AMD EPYC)", "notes_on_the_results": {"notes": ["D3's coefficients change steeply with this crystal's size, which may have given it a false cell, energy, modulus or magnetic order."]}}, {"method": "rev-vdW-DF2", "program": "VASP 6.6.1", "values": {"volume": 12.29, "a": 6.592, "b": 5.936, "c": 8.792}, "minus_measured": {"volume": -0.1, "a": -0.417, "b": -0.005, "c": 0.458}, "volume_above_measured_percent": -0.9, "magnetic_order": "antiferromagnetic"}, {"method": "revPBE+D3", "program": "our DFT code", "caution": "Some of these results are doubtful; see the notes after them.", "values": {"volume": 12.41, "a": 6.627, "b": 5.956, "c": 8.802}, "minus_measured": {"volume": 0.02, "a": -0.382, "b": 0.015, "c": 0.468}, "volume_above_measured_percent": 0.1, "magnetic_order": "antiferromagnetic", "vCPU_hours": 2.3, "longest_run": "Our DFT code, revPBE+D3 single point (56 atoms, 32 k-points, spin-polarised, light settings): 80 s on 16 vCPUs (Intel Xeon)", "notes_on_the_results": {"notes": ["D3's coefficients change steeply with this crystal's size, which may have given it a false cell, energy, modulus or magnetic order."]}}, {"method": "rVV10", "program": "VASP 6.6.1", "values": {"volume": 12.47, "a": 6.574, "b": 5.983, "c": 8.878}, "minus_measured": {"volume": 0.08, "a": -0.435, "b": 0.042, "c": 0.544}, "volume_above_measured_percent": 0.6, "magnetic_order": "antiferromagnetic"}, {"method": "vdW-DF-cx", "program": "VASP 6.6.1", "values": {"volume": 12.09, "a": 6.531, "b": 5.904, "c": 8.778}, "minus_measured": {"volume": -0.3, "a": -0.478, "b": -0.037, "c": 0.444}, "volume_above_measured_percent": -2.5, "magnetic_order": "antiferromagnetic"}, {"method": "vdW-DF2", "program": "VASP 6.6.1", "values": {"volume": 13.23, "a": 6.783, "b": 6.093, "c": 8.959}, "minus_measured": {"volume": 0.84, "a": -0.226, "b": 0.152, "c": 0.625}, "volume_above_measured_percent": 6.7, "magnetic_order": "antiferromagnetic"}, {"method": "vdW-DF3-opt2", "program": "VASP 6.6.1", "values": {"volume": 12.18, "a": 6.564, "b": 5.922, "c": 8.775}, "minus_measured": {"volume": -0.21, "a": -0.445, "b": -0.019, "c": 0.441}, "volume_above_measured_percent": -1.7, "magnetic_order": "antiferromagnetic"}], "meta-GGAs": [{"method": "LAK", "program": "VASP 6.6.1", "values": {"volume": 12.9, "a": 7.022, "b": 6.044, "c": 8.511}, "minus_measured": {"volume": 0.51, "a": 0.013, "b": 0.103, "c": 0.177}, "volume_above_measured_percent": 4.1, "magnetic_order": "antiferromagnetic"}, {"method": "MS2", "program": "VASP 6.6.1", "values": {"volume": 11.47, "a": 6.827, "b": 5.851, "c": 8.039}, "minus_measured": {"volume": -0.92, "a": -0.182, "b": -0.09, "c": -0.295}, "volume_above_measured_percent": -7.5, "magnetic_order": "antiferromagnetic"}, {"method": "revTPSS", "program": "VASP 6.6.1", "values": {"volume": 12.4, "a": 6.729, "b": 5.944, "c": 8.679}, "minus_measured": {"volume": 0.01, "a": -0.28, "b": 0.003, "c": 0.345}, "volume_above_measured_percent": 0.0, "magnetic_order": "antiferromagnetic"}, {"method": "r²SCAN", "program": "our DFT code", "values": {"volume": 12.64, "a": 7.074, "b": 5.977, "c": 8.37}, "minus_measured": {"volume": 0.25, "a": 0.065, "b": 0.036, "c": 0.036}, "volume_above_measured_percent": 2.0, "magnetic_order": "antiferromagnetic", "vCPU_hours": 1.4, "longest_run": "Our DFT code, r²SCAN single point (56 atoms, 12 k-points, spin-polarised, light settings): 36 s on 16 vCPUs (AMD EPYC)"}, {"method": "r²SCAN", "program": "VASP 6.6.1", "values": {"volume": 12.61, "a": 7.046, "b": 5.975, "c": 8.388}, "minus_measured": {"volume": 0.22, "a": 0.037, "b": 0.034, "c": 0.054}, "volume_above_measured_percent": 1.8, "magnetic_order": "antiferromagnetic"}, {"method": "r²SCAN+D3", "program": "our DFT code", "values": {"volume": 12.41, "a": 6.924, "b": 5.954, "c": 8.426}, "minus_measured": {"volume": 0.02, "a": -0.085, "b": 0.013, "c": 0.092}, "volume_above_measured_percent": 0.1, "magnetic_order": "antiferromagnetic", "vCPU_hours": 1.5, "longest_run": "Our DFT code, r²SCAN+D3 single point (56 atoms, 12 k-points, spin-polarised, light settings): 34 s on 16 vCPUs (Intel Xeon)"}, {"method": "r²SCAN+D4", "program": "our DFT code", "values": {"volume": 12.43, "a": 6.912, "b": 5.961, "c": 8.447}, "minus_measured": {"volume": 0.04, "a": -0.097, "b": 0.02, "c": 0.113}, "volume_above_measured_percent": 0.3, "magnetic_order": "antiferromagnetic", "vCPU_hours": 1.7, "longest_run": "Our DFT code, r²SCAN+D4 single point with band energies (28 atoms, 120 k-points, bands at 51 k-points, spin-polarised): 50 s on 16 vCPUs (Intel Xeon)"}, {"method": "r²SCAN+rVV10", "program": "our DFT code", "values": {"volume": 12.31, "a": 6.854, "b": 5.945, "c": 8.462}, "minus_measured": {"volume": -0.08, "a": -0.155, "b": 0.004, "c": 0.128}, "volume_above_measured_percent": -0.6, "magnetic_order": "antiferromagnetic", "vCPU_hours": 1.9, "H100_GPU_hours": 0.0024, "longest_run": "Our DFT code, r²SCAN+rVV10 single point with band energies (28 atoms, 120 k-points, bands at 74 k-points, spin-polarised): 85 s on 16 vCPUs (Intel Xeon)"}], "functionals with a Hubbard U": [{"method": "PBE+U", "program": "our DFT code", "values": {"volume": 13.29, "a": 7.292, "b": 6.09, "c": 8.378}, "minus_measured": {"volume": 0.9, "a": 0.283, "b": 0.149, "c": 0.044}, "volume_above_measured_percent": 7.2, "magnetic_order": "antiferromagnetic", "vCPU_hours": 1.1, "longest_run": "Our DFT code, PBE+U single point with band energies (28 atoms, 120 k-points, bands at 70 k-points, spin-polarised): 56 s on 16 vCPUs (AMD EPYC)"}, {"method": "r²SCAN+U", "program": "our DFT code", "values": {"volume": 12.7, "a": 7.125, "b": 6.01, "c": 8.301}, "minus_measured": {"volume": 0.31, "a": 0.116, "b": 0.069, "c": -0.033}, "volume_above_measured_percent": 2.4, "magnetic_order": "antiferromagnetic", "vCPU_hours": 2.3, "longest_run": "Our DFT code, r²SCAN+U relaxation (28 atoms, 60 k-points, spin-polarised, 9 steps): 71 s on 16 vCPUs (AMD EPYC)"}, {"method": "r²SCAN+U, at 300 K with vibrations", "program": "Our DFT code; the learned potential PET-OMat; the learned potential PET-MAD", "structure_from": "r²SCAN+U", "calculation": "quasi-harmonic phonons", "magnetic_order_of_its_ground_state": "antiferromagnetic", "caution": "Some of these results are doubtful; see the notes after them.", "values": {"volume": 12.81}, "details": {"volume": "and 12.70 without them"}, "minus_measured": {"volume": 0.42}, "vCPU_hours": 77, "longest_run": "Our DFT code, r²SCAN+U single point (112 atoms, 12 k-points, spin-polarised): 10 min on 16 vCPUs (Intel Xeon)", "notes_on_the_results": {"notes": ["In DFT the crystal is stable at the wavevectors that were calculated, at the volume that it has at rest. But in the learned potential PET-OMat, which relaxes the structure in place of DFT, the crystal has an imaginary mode of 41i cm⁻¹ at rest or under a slight strain."]}}], "hybrid functionals": [{"method": "B3LYP", "program": "our DFT code", "values": {"volume": 13.34, "a": 7.446, "b": 6.054, "c": 8.285}, "minus_measured": {"volume": 0.95, "a": 0.437, "b": 0.113, "c": -0.049}, "volume_above_measured_percent": 7.6, "magnetic_order": "antiferromagnetic", "vCPU_hours": 7.9, "longest_run": "Our DFT code, B3LYP single point (28 atoms, 16 k-points, spin-polarised): 7.8 min on 16 vCPUs (Intel Xeon)"}, {"method": "HSE06", "program": "our DFT code", "values": {"volume": 12.84, "a": 7.299, "b": 5.995, "c": 8.215}, "minus_measured": {"volume": 0.45, "a": 0.29, "b": 0.054, "c": -0.119}, "volume_above_measured_percent": 3.6, "magnetic_order": "antiferromagnetic", "vCPU_hours": 8.4, "longest_run": "Our DFT code, HSE06 single point (28 atoms, 16 k-points, spin-polarised): 9.8 min on 16 vCPUs (AMD EPYC)"}, {"method": "HSE06+D3", "program": "our DFT code", "values": {"volume": 12.34, "a": 7.026, "b": 5.958, "c": 8.255}, "minus_measured": {"volume": -0.05, "a": 0.017, "b": 0.017, "c": -0.079}, "volume_above_measured_percent": -0.4, "magnetic_order": "antiferromagnetic", "vCPU_hours": 6.0, "H100_GPU_hours": 0.0024, "longest_run": "Our DFT code, HSE06+D3 single point (28 atoms, 16 k-points, spin-polarised): 4.8 min on 16 vCPUs (AMD EPYC)"}, {"method": "HSEsol", "program": "our DFT code", "values": {"volume": 12.37, "a": 7.119, "b": 5.941, "c": 8.189}, "minus_measured": {"volume": -0.02, "a": 0.11, "b": 0.0, "c": -0.145}, "volume_above_measured_percent": -0.2, "magnetic_order": "antiferromagnetic", "vCPU_hours": 21, "longest_run": "Our DFT code, HSEsol relaxation (28 atoms, 16 k-points, spin-polarised, 10 steps): 31 min on 16 vCPUs (Intel Xeon)"}, {"method": "PBE0", "program": "our DFT code", "values": {"volume": 12.81, "a": 7.284, "b": 5.994, "c": 8.216}, "minus_measured": {"volume": 0.42, "a": 0.275, "b": 0.053, "c": -0.118}, "volume_above_measured_percent": 3.4, "magnetic_order": "antiferromagnetic", "vCPU_hours": 6.7, "longest_run": "Our DFT code, PBE0 relaxation (28 atoms, 16 k-points, spin-polarised, 7 steps): 4.5 min on 16 vCPUs (AMD EPYC)"}, {"method": "r²SCAN0", "program": "our DFT code", "values": {"volume": 12.49, "a": 7.171, "b": 5.961, "c": 8.183}, "minus_measured": {"volume": 0.1, "a": 0.162, "b": 0.02, "c": -0.151}, "volume_above_measured_percent": 0.8, "magnetic_order": "antiferromagnetic", "vCPU_hours": 7.5, "longest_run": "Our DFT code, r²SCAN0 single point (28 atoms, 16 k-points, spin-polarised): 6.4 min on 16 vCPUs (Intel Xeon)"}, {"method": "r²SCANh", "program": "our DFT code", "values": {"volume": 12.57, "a": 7.103, "b": 5.972, "c": 8.297}, "minus_measured": {"volume": 0.18, "a": 0.094, "b": 0.031, "c": -0.037}, "volume_above_measured_percent": 1.4, "magnetic_order": "antiferromagnetic", "vCPU_hours": 5.7, "longest_run": "Our DFT code, r²SCANh relaxation (28 atoms, 16 k-points, spin-polarised, 5 steps): 3.1 min on 16 vCPUs (Intel Xeon)"}]}, "without_a_value": [{"methods": ["SCAN in VASP"], "why": "Our set-up doesn't run it."}, {"methods": ["OFR2 in VASP"], "why": "Our set-up doesn't run it."}, {"methods": ["AFQMC on the volume"], "why": "Our set-up doesn't run it: As it's set up here, AFQMC walks closed shells at one k-point, so it takes only an insulator without moments, and this crystal isn't one."}]}